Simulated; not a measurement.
{"formula": "Ba(N3)2", "space_group": "P2_1/m", "property": "cell", "units": {"volume": "Å³ per atom", "a": "Å", "b": "Å", "c": "Å", "β": "degrees"}, "notes": ["The measured volume is a single paper's, mostly at room temperature, and other papers' can differ from it by 1 or 2%.", "A calculated cell leaves out zero-point and thermal expansion, unless its method names them.", "The starting structure is a measured one from the Crystallography Open Database, with 14 atoms in the primitive cell.", "The measured cell has been carried to the calculated one's setting, which needn't be its paper's.", "A method without structure_from relaxed the crystal itself. Its time sums all of its runs on this crystal, with any search of magnetic orders. A method with structure_from starts from that ground state, whose runs its time leaves out, and so does one with relaxed_again_from, which then relaxes the crystal by its own method. Runs on elements and free atoms, which many crystals share, are mostly left out too. Machines differ, so like runs' times can differ severalfold. K-points are counted before symmetry."], "measured": [{"quantity": "volume", "value": 16.22, "conditions": "at an unlisted temperature", "source": "Reckeweg and Simon, Zeitschrift für Naturforschung B 58, 1097, 2003; COD 7222769"}, {"quantity": "a", "value": 5.448, "conditions": "at an unlisted temperature", "source": "Reckeweg and Simon, Zeitschrift für Naturforschung B 58, 1097, 2003; COD 7222769"}, {"quantity": "b", "value": 4.399, "conditions": "at an unlisted temperature", "source": "Reckeweg and Simon, Zeitschrift für Naturforschung B 58, 1097, 2003; COD 7222769"}, {"quantity": "c", "value": 9.613, "conditions": "at an unlisted temperature", "source": "Reckeweg and Simon, Zeitschrift für Naturforschung B 58, 1097, 2003; COD 7222769"}, {"quantity": "β", "value": 99.64, "conditions": "at an unlisted temperature", "source": "Reckeweg and Simon, Zeitschrift für Naturforschung B 58, 1097, 2003; COD 7222769"}], "calculated": {"the local density approximation": [{"method": "LDA", "program": "dft", "values": {"volume": 14.95, "a": 5.348, "b": 4.243, "c": 9.349, "β": 99.42}, "minus_measured": {"volume": -1.27, "a": -0.1, "b": -0.156, "c": -0.264, "β": -0.22}, "volume_above_measured_percent": -7.9, "vCPU_hours": 0.057, "longest_run": "LDA relaxation (14 atoms, 48 k-points, 9 steps): 17 s on 4 vCPUs (AMD EPYC)"}], "GGAs": [{"method": "BLYP", "program": "dft", "values": {"volume": 17.6, "a": 5.59, "b": 4.475, "c": 9.971, "β": 98.94}, "minus_measured": {"volume": 1.38, "a": 0.142, "b": 0.076, "c": 0.358, "β": -0.7}, "volume_above_measured_percent": 8.5, "vCPU_hours": 0.11, "longest_run": "BLYP relaxation (14 atoms, 48 k-points, 11 steps): 54 s on 4 vCPUs (Intel Xeon)"}, {"method": "PBE", "program": "dft", "values": {"volume": 16.84, "a": 5.514, "b": 4.422, "c": 9.792, "β": 99.11}, "minus_measured": {"volume": 0.62, "a": 0.066, "b": 0.023, "c": 0.179, "β": -0.53}, "volume_above_measured_percent": 3.8, "vCPU_hours": 0.13, "longest_run": "PBE relaxation (14 atoms, 48 k-points, 10 steps): 44 s on 4 vCPUs (Intel Xeon)"}, {"method": "PBEsol", "program": "dft", "values": {"volume": 15.81, "a": 5.421, "b": 4.338, "c": 9.54, "β": 99.3}, "minus_measured": {"volume": -0.41, "a": -0.027, "b": -0.061, "c": -0.073, "β": -0.34}, "volume_above_measured_percent": -2.5, "vCPU_hours": 0.097, "longest_run": "PBEsol relaxation (14 atoms, 48 k-points, 9 steps): 39 s on 4 vCPUs (Intel Xeon)"}, {"method": "revPBE", "program": "dft", "values": {"volume": 17.84, "a": 5.597, "b": 4.494, "c": 10.046, "β": 98.73}, "minus_measured": {"volume": 1.62, "a": 0.149, "b": 0.095, "c": 0.433, "β": -0.91}, "volume_above_measured_percent": 10.0, "vCPU_hours": 0.1, "longest_run": "revPBE relaxation (14 atoms, 48 k-points, 11 steps): 53 s on 4 vCPUs (Intel Xeon)"}, {"method": "RPBE", "program": "dft", "values": {"volume": 18.14, "a": 5.62, "b": 4.508, "c": 10.143, "β": 98.63}, "minus_measured": {"volume": 1.92, "a": 0.172, "b": 0.109, "c": 0.53, "β": -1.01}, "volume_above_measured_percent": 11.8, "vCPU_hours": 0.11, "longest_run": "RPBE relaxation (14 atoms, 48 k-points, 12 steps): 57 s on 4 vCPUs (Intel Xeon)"}], "GGAs with dispersion forces": [{"method": "PBE+D3", "program": "dft", "values": {"volume": 16.34, "a": 5.473, "b": 4.367, "c": 9.699, "β": 99.37}, "minus_measured": {"volume": 0.12, "a": 0.025, "b": -0.032, "c": 0.086, "β": -0.27}, "volume_above_measured_percent": 0.7, "vCPU_hours": 0.076, "longest_run": "PBE+D3 relaxation (14 atoms, 48 k-points, 7 steps): 30 s on 4 vCPUs (Intel Xeon)"}, {"method": "revPBE+D3", "program": "dft", "values": {"volume": 16.77, "a": 5.521, "b": 4.395, "c": 9.809, "β": 99.54}, "minus_measured": {"volume": 0.55, "a": 0.073, "b": -0.004, "c": 0.196, "β": -0.1}, "volume_above_measured_percent": 3.3, "vCPU_hours": 0.088, "longest_run": "revPBE+D3 relaxation (14 atoms, 48 k-points, 9 steps): 39 s on 4 vCPUs (Intel Xeon)"}], "meta-GGAs": [{"method": "r²SCAN", "program": "dft", "values": {"volume": 16.25, "a": 5.451, "b": 4.389, "c": 9.634, "β": 99.24}, "minus_measured": {"volume": 0.03, "a": 0.003, "b": -0.01, "c": 0.021, "β": -0.4}, "volume_above_measured_percent": 0.2, "vCPU_hours": 0.16, "longest_run": "r²SCAN single point (14 atoms, 48 k-points, spin-polarised): 28 s on 4 vCPUs (Intel Xeon)"}, {"method": "r²SCAN+D3", "program": "dft", "values": {"volume": 16.04, "a": 5.436, "b": 4.362, "c": 9.599, "β": 99.34}, "minus_measured": {"volume": -0.18, "a": -0.012, "b": -0.037, "c": -0.014, "β": -0.3}, "volume_above_measured_percent": -1.1, "vCPU_hours": 0.14, "longest_run": "r²SCAN+D3 single point (14 atoms, 48 k-points, spin-polarised): 30 s on 4 vCPUs (Intel Xeon)"}, {"method": "r²SCAN+D4", "program": "dft", "values": {"volume": 16.07, "a": 5.437, "b": 4.368, "c": 9.599, "β": 99.33}, "minus_measured": {"volume": -0.15, "a": -0.011, "b": -0.031, "c": -0.014, "β": -0.31}, "volume_above_measured_percent": -1.0, "vCPU_hours": 0.14, "longest_run": "r²SCAN+D4 single point (14 atoms, 48 k-points, spin-polarised): 32 s on 4 vCPUs (Intel Xeon)"}, {"method": "r²SCAN+rVV10", "program": "dft", "values": {"volume": 15.87, "a": 5.418, "b": 4.35, "c": 9.554, "β": 99.38}, "minus_measured": {"volume": -0.35, "a": -0.03, "b": -0.049, "c": -0.059, "β": -0.26}, "volume_above_measured_percent": -2.2, "vCPU_hours": 0.23, "longest_run": "r²SCAN+rVV10 single point (14 atoms, 48 k-points, spin-polarised): 40 s on 4 vCPUs (Intel Xeon)"}], "hybrid functionals": [{"method": "B3LYP", "program": "dft", "values": {"volume": 17.08, "a": 5.539, "b": 4.44, "c": 9.842, "β": 99.04}, "minus_measured": {"volume": 0.86, "a": 0.091, "b": 0.041, "c": 0.229, "β": -0.6}, "volume_above_measured_percent": 5.2, "vCPU_hours": 0.97, "longest_run": "B3LYP relaxation (14 atoms, 18 k-points, 8 steps): 2.4 min on 16 vCPUs (AMD EPYC)"}, {"method": "HSE06", "program": "dft", "values": {"volume": 16.5, "a": 5.477, "b": 4.4, "c": 9.707, "β": 99.12}, "minus_measured": {"volume": 0.28, "a": 0.029, "b": 0.001, "c": 0.094, "β": -0.52}, "volume_above_measured_percent": 1.7, "vCPU_hours": 1.0, "longest_run": "HSE06 relaxation (14 atoms, 18 k-points, 6 steps): 2.7 min on 16 vCPUs (AMD EPYC)"}, {"method": "HSE06+D3", "program": "dft", "values": {"volume": 15.94, "a": 5.433, "b": 4.334, "c": 9.604, "β": 99.31}, "minus_measured": {"volume": -0.28, "a": -0.015, "b": -0.065, "c": -0.009, "β": -0.33}, "volume_above_measured_percent": -1.7, "vCPU_hours": 0.85, "longest_run": "HSE06+D3 relaxation (14 atoms, 18 k-points, 7 steps): 1.7 min on 16 vCPUs (AMD EPYC)"}, {"method": "HSEsol", "program": "dft", "values": {"volume": 15.74, "a": 5.41, "b": 4.334, "c": 9.523, "β": 99.27}, "minus_measured": {"volume": -0.48, "a": -0.038, "b": -0.065, "c": -0.09, "β": -0.37}, "volume_above_measured_percent": -3.0, "vCPU_hours": 0.84, "longest_run": "HSEsol relaxation (14 atoms, 18 k-points, 6 steps): 1.9 min on 16 vCPUs (AMD EPYC)"}, {"method": "PBE0", "program": "dft", "values": {"volume": 16.46, "a": 5.474, "b": 4.399, "c": 9.696, "β": 99.13}, "minus_measured": {"volume": 0.24, "a": 0.026, "b": 0.0, "c": 0.083, "β": -0.51}, "volume_above_measured_percent": 1.5, "vCPU_hours": 0.91, "longest_run": "PBE0 relaxation (14 atoms, 18 k-points, 6 steps): 1.9 min on 16 vCPUs (AMD EPYC)"}, {"method": "r²SCAN0", "program": "dft", "values": {"volume": 16.1, "a": 5.439, "b": 4.377, "c": 9.593, "β": 99.21}, "minus_measured": {"volume": -0.12, "a": -0.009, "b": -0.022, "c": -0.02, "β": -0.43}, "volume_above_measured_percent": -0.8, "vCPU_hours": 1.2, "longest_run": "r²SCAN0 relaxation (14 atoms, 18 k-points, 5 steps): 2.9 min on 16 vCPUs (AMD EPYC)"}, {"method": "r²SCANh", "program": "dft", "values": {"volume": 16.19, "a": 5.446, "b": 4.384, "c": 9.617, "β": 99.23}, "minus_measured": {"volume": -0.03, "a": -0.002, "b": -0.015, "c": 0.004, "β": -0.41}, "volume_above_measured_percent": -0.2, "vCPU_hours": 0.7, "longest_run": "r²SCANh relaxation (14 atoms, 18 k-points, 5 steps): 83 s on 16 vCPUs (AMD EPYC)"}]}}